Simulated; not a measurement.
{"formula": "NdIr2", "space_group": "Fd-3m", "property": "cell", "units": {"volume": "Å³ per atom", "a": "Å"}, "notes": ["The measured volume is a single paper's, mostly at room temperature, and other papers' can differ from it by 1 or 2%.", "A calculated cell leaves out zero-point and thermal expansion, unless its method names them.", "The starting structure is a measured one from the Crystallography Open Database, with 6 atoms in the primitive cell.", "Our PAW files hold the 4f electrons of Nd in the core, as those of a trivalent ion, so its 4f moments and levels are left out unless a method treats that shell by name.", "A method without structure_from relaxed the crystal itself. Its time sums all of its runs on this crystal, with any search of magnetic orders. A method with structure_from starts from that ground state, whose runs its time leaves out, and so does one with relaxed_again_from, which then relaxes the crystal by its own method. Runs on elements and free atoms, which many crystals share, are mostly left out too. Machines differ, so like runs' times can differ severalfold. K-points are counted before symmetry."], "measured": [{"quantity": "volume", "value": 18.33, "conditions": "at an unlisted temperature", "source": "Lawrence et al., Physical Review B 29, 568, 1984; COD 1538594"}, {"quantity": "a", "value": 7.605, "conditions": "at an unlisted temperature", "source": "Lawrence et al., Physical Review B 29, 568, 1984; COD 1538594"}], "calculated": {"learned potentials": [{"method": "MACE-MPA-0 (a learned potential that was trained on PBE), at its own relaxed structure and not DFT's", "program": "UPET 0.3.1; MACE 0.3.16; ASE 3.30", "calculation": "a look by learned potentials", "values": {"volume": 19.02}, "minus_measured": {"volume": 0.69}, "vCPU_hours": 0.13, "longest_run": "The learned potentials MACE-MPA-0, PET-MAD, PET-OMat and PET-OMATPES, relaxation in each (1 atom): 22 s on 4 vCPUs (AMD EPYC)", "time_is_shared_with": ["PET-OMat"]}, {"method": "PET-OMat (a learned potential that was trained on PBE), at its own relaxed structure and not DFT's", "program": "UPET 0.3.1; MACE 0.3.16; ASE 3.30", "calculation": "a look by learned potentials", "values": {"volume": 18.96}, "minus_measured": {"volume": 0.63}, "vCPU_hours": 0.13, "longest_run": "The learned potentials MACE-MPA-0, PET-MAD, PET-OMat and PET-OMATPES, relaxation in each (1 atom): 22 s on 4 vCPUs (AMD EPYC)", "time_is_shared_with": ["MACE-MPA-0"]}], "the local density approximation": [{"method": "LDA", "program": "our DFT code", "values": {"volume": 17.91, "a": 7.547}, "minus_measured": {"volume": -0.42, "a": -0.058}, "volume_above_measured_percent": -2.3, "vCPU_hours": 0.022, "longest_run": "Our DFT code, LDA relaxation (6 atoms, 7×7×7 k-mesh, 4 steps): 5 s on 4 vCPUs (AMD EPYC)"}], "GGAs": [{"method": "AM05", "program": "VASP 6.6.1", "values": {"volume": 18.13, "a": 7.578}, "minus_measured": {"volume": -0.2, "a": -0.027}, "volume_above_measured_percent": -1.1}, {"method": "BLYP", "program": "our DFT code", "values": {"volume": 19.95, "a": 7.823}, "minus_measured": {"volume": 1.62, "a": 0.218}, "volume_above_measured_percent": 8.8, "vCPU_hours": 0.027, "longest_run": "Our DFT code, BLYP relaxation (6 atoms, 7×7×7 k-mesh, 5 steps): 6 s on 4 vCPUs (AMD EPYC)"}, {"method": "PBE", "program": "VASP 6.6.1", "values": {"volume": 18.93, "a": 7.687}, "minus_measured": {"volume": 0.6, "a": 0.082}, "volume_above_measured_percent": 3.3}, {"method": "PBE", "program": "our DFT code", "values": {"volume": 18.96, "a": 7.692}, "minus_measured": {"volume": 0.63, "a": 0.087}, "volume_above_measured_percent": 3.5, "vCPU_hours": 0.024, "longest_run": "Our DFT code, PBE relaxation (6 atoms, 7×7×7 k-mesh, 5 steps): 6 s on 4 vCPUs (AMD EPYC)"}, {"method": "PBEsol", "program": "our DFT code", "values": {"volume": 18.26, "a": 7.596}, "minus_measured": {"volume": -0.07, "a": -0.009}, "volume_above_measured_percent": -0.3, "vCPU_hours": 0.023, "longest_run": "Our DFT code, PBEsol relaxation (6 atoms, 7×7×7 k-mesh, 5 steps): 6 s on 4 vCPUs (AMD EPYC)"}, {"method": "PBEsol", "program": "VASP 6.6.1", "values": {"volume": 18.23, "a": 7.591}, "minus_measured": {"volume": -0.1, "a": -0.014}, "volume_above_measured_percent": -0.5}, {"method": "revPBE", "program": "our DFT code", "values": {"volume": 19.2, "a": 7.724}, "minus_measured": {"volume": 0.87, "a": 0.119}, "volume_above_measured_percent": 4.8, "vCPU_hours": 0.032, "longest_run": "Our DFT code, revPBE relaxation (6 atoms, 7×7×7 k-mesh, 5 steps): 7 s on 4 vCPUs (AMD EPYC)"}, {"method": "RPBE", "program": "our DFT code", "values": {"volume": 19.29, "a": 7.736}, "minus_measured": {"volume": 0.96, "a": 0.131}, "volume_above_measured_percent": 5.3, "vCPU_hours": 0.027, "longest_run": "Our DFT code, RPBE relaxation (6 atoms, 7×7×7 k-mesh, 6 steps): 7 s on 4 vCPUs (AMD EPYC)"}], "GGAs with dispersion forces": [{"method": "BEEF-vdW", "program": "VASP 6.6.1", "values": {"volume": 19.16, "a": 7.718}, "minus_measured": {"volume": 0.83, "a": 0.113}, "volume_above_measured_percent": 4.5}, {"method": "optB86b-vdW", "program": "VASP 6.6.1", "values": {"volume": 18.6, "a": 7.643}, "minus_measured": {"volume": 0.27, "a": 0.038}, "volume_above_measured_percent": 1.5}, {"method": "optB88-vdW", "program": "VASP 6.6.1", "values": {"volume": 18.97, "a": 7.694}, "minus_measured": {"volume": 0.64, "a": 0.089}, "volume_above_measured_percent": 3.5}, {"method": "PBE+D3", "program": "our DFT code", "values": {"volume": 18.43, "a": 7.62}, "minus_measured": {"volume": 0.1, "a": 0.015}, "volume_above_measured_percent": 0.6, "vCPU_hours": 0.024, "longest_run": "Our DFT code, PBE+D3 relaxation (6 atoms, 7×7×7 k-mesh, 5 steps): 6 s on 4 vCPUs (AMD EPYC)"}, {"method": "rev-vdW-DF2", "program": "VASP 6.6.1", "values": {"volume": 18.64, "a": 7.648}, "minus_measured": {"volume": 0.31, "a": 0.043}, "volume_above_measured_percent": 1.7}, {"method": "revPBE+D3", "program": "our DFT code", "values": {"volume": 18.23, "a": 7.591}, "minus_measured": {"volume": -0.1, "a": -0.014}, "volume_above_measured_percent": -0.5, "vCPU_hours": 0.028, "longest_run": "Our DFT code, revPBE+D3 relaxation (6 atoms, 7×7×7 k-mesh, 5 steps): 6 s on 4 vCPUs (AMD EPYC)"}, {"method": "rVV10", "program": "VASP 6.6.1", "values": {"volume": 19.55, "a": 7.771}, "minus_measured": {"volume": 1.22, "a": 0.166}, "volume_above_measured_percent": 6.7}, {"method": "vdW-DF-cx", "program": "VASP 6.6.1", "values": {"volume": 18.35, "a": 7.608}, "minus_measured": {"volume": 0.02, "a": 0.003}, "volume_above_measured_percent": 0.1}, {"method": "vdW-DF2", "program": "VASP 6.6.1", "values": {"volume": 20.62, "a": 7.91}, "minus_measured": {"volume": 2.29, "a": 0.305}, "volume_above_measured_percent": 12.5}, {"method": "vdW-DF3-opt2", "program": "VASP 6.6.1", "values": {"volume": 18.58, "a": 7.64}, "minus_measured": {"volume": 0.25, "a": 0.035}, "volume_above_measured_percent": 1.4}], "meta-GGAs": [{"method": "LAK", "program": "VASP 6.6.1", "values": {"volume": 19.26, "a": 7.731}, "minus_measured": {"volume": 0.93, "a": 0.126}, "volume_above_measured_percent": 5.1}, {"method": "MS2", "program": "VASP 6.6.1", "values": {"volume": 18.13, "a": 7.578}, "minus_measured": {"volume": -0.2, "a": -0.027}, "volume_above_measured_percent": -1.0}, {"method": "revTPSS", "program": "VASP 6.6.1", "values": {"volume": 18.25, "a": 7.594}, "minus_measured": {"volume": -0.08, "a": -0.011}, "volume_above_measured_percent": -0.4}, {"method": "r²SCAN", "program": "our DFT code", "values": {"volume": 18.64, "a": 7.648}, "minus_measured": {"volume": 0.31, "a": 0.043}, "volume_above_measured_percent": 1.7}, {"method": "r²SCAN", "program": "VASP 6.6.1", "values": {"volume": 18.62, "a": 7.645}, "minus_measured": {"volume": 0.29, "a": 0.04}, "volume_above_measured_percent": 1.6}, {"method": "r²SCAN+D3", "program": "our DFT code", "values": {"volume": 18.41, "a": 7.616}, "minus_measured": {"volume": 0.08, "a": 0.011}, "volume_above_measured_percent": 0.4, "vCPU_hours": 0.038, "longest_run": "Our DFT code, r²SCAN+D3 single point with band energies (6 atoms, 432 k-points, bands at 72 k-points): 6 s on 4 vCPUs (AMD EPYC)"}, {"method": "r²SCAN+D4", "program": "our DFT code", "values": {"volume": 18.48, "a": 7.626}, "minus_measured": {"volume": 0.15, "a": 0.021}, "volume_above_measured_percent": 0.8, "vCPU_hours": 0.047, "longest_run": "Our DFT code, r²SCAN+D4 single point (6 atoms, 9×9×9 k-mesh): 9 s on 4 vCPUs (AMD EPYC)"}, {"method": "r²SCAN+rVV10", "program": "our DFT code", "values": {"volume": 18.43, "a": 7.62}, "minus_measured": {"volume": 0.1, "a": 0.015}, "volume_above_measured_percent": 0.6}, {"method": "r²SCAN-L", "program": "VASP 6.6.1", "values": {"volume": 18.96, "a": 7.692}, "minus_measured": {"volume": 0.63, "a": 0.087}, "volume_above_measured_percent": 3.5}, {"method": "SCAN", "program": "VASP 6.6.1", "values": {"volume": 18.2, "a": 7.587}, "minus_measured": {"volume": -0.13, "a": -0.018}, "volume_above_measured_percent": -0.7}], "hybrid functionals": [{"method": "B3LYP", "program": "our DFT code", "values": {"volume": 19.32, "a": 7.74}, "minus_measured": {"volume": 0.99, "a": 0.135}, "volume_above_measured_percent": 5.4, "vCPU_hours": 0.96, "longest_run": "Our DFT code, B3LYP relaxation (6 atoms, 5×5×5 k-mesh, 5 steps): 93 s on 16 vCPUs (AMD EPYC)"}, {"method": "HSE06", "program": "our DFT code", "values": {"volume": 18.43, "a": 7.619}, "minus_measured": {"volume": 0.1, "a": 0.014}, "volume_above_measured_percent": 0.6}, {"method": "HSE06+D3", "program": "our DFT code", "values": {"volume": 17.73, "a": 7.521}, "minus_measured": {"volume": -0.6, "a": -0.084}, "volume_above_measured_percent": -3.3, "vCPU_hours": 0.72, "longest_run": "Our DFT code, HSE06+D3 relaxation (6 atoms, 5×5×5 k-mesh, 5 steps): 66 s on 16 vCPUs (AMD EPYC)"}, {"method": "HSEsol", "program": "our DFT code", "values": {"volume": 18.02, "a": 7.562}, "minus_measured": {"volume": -0.31, "a": -0.043}, "volume_above_measured_percent": -1.7, "vCPU_hours": 0.8, "longest_run": "Our DFT code, HSEsol relaxation (6 atoms, 5×5×5 k-mesh, 5 steps): 71 s on 16 vCPUs (AMD EPYC)"}, {"method": "PBE0", "program": "our DFT code", "values": {"volume": 18.46, "a": 7.624}, "minus_measured": {"volume": 0.13, "a": 0.019}, "volume_above_measured_percent": 0.8, "vCPU_hours": 1.0, "longest_run": "Our DFT code, PBE0 single point (6 atoms, 5×5×5 k-mesh, spin-polarised): 72 s on 16 vCPUs (AMD EPYC)"}, {"method": "r²SCAN0", "program": "our DFT code", "values": {"volume": 18.3, "a": 7.602}, "minus_measured": {"volume": -0.03, "a": -0.003}, "volume_above_measured_percent": -0.1, "vCPU_hours": 0.93, "longest_run": "Our DFT code, r²SCAN0 relaxation (6 atoms, 5×5×5 k-mesh, 5 steps): 69 s on 16 vCPUs (AMD EPYC)"}, {"method": "r²SCANh", "program": "our DFT code", "values": {"volume": 18.51, "a": 7.63}, "minus_measured": {"volume": 0.18, "a": 0.025}, "volume_above_measured_percent": 1.0, "vCPU_hours": 1.1, "longest_run": "Our DFT code, r²SCANh relaxation (6 atoms, 5×5×5 k-mesh, 4 steps): 85 s on 16 vCPUs (AMD EPYC)"}]}, "without_a_value": [{"methods": ["HSE06 in VASP"], "why": "Our set-up doesn't run it."}, {"methods": ["r²SCAN in ABINIT"], "why": "Our set-up doesn't run it."}, {"methods": ["OFR2 in VASP"], "why": "Our set-up doesn't run it."}]}